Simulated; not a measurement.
{"formula": "Cr2AlC", "space_group": "P6_3/mmc", "property": "magnetic order and moments", "units": {}, "notes": ["The starting structure is a calculated one from the Materials Project, with 8 atoms in the primitive cell.", "Each ground state has the lowest of a few collinear magnetic orders, which needn't be the real crystal's.", "A method without structure_from relaxed the crystal itself. Its time sums all of its runs on this crystal, with any search of magnetic orders. A method with structure_from starts from that ground state, whose runs its time leaves out, and so does one with relaxed_again_from, which then relaxes the crystal by its own method. Runs on elements and free atoms, which many crystals share, are mostly left out too. Machines differ, so like runs' times can differ severalfold. K-points are counted before symmetry."], "measured": [{"quantity": "magnetic order", "value": "none", "conditions": "down to 2 K, by magnetic susceptibility", "source": "Liu et al., Physical Review B, 2014"}], "calculated": {"the local density approximation": [{"method": "LDA, among collinear orders", "program": "our DFT code", "values": {"magnetic order": "none"}, "vCPU_hours": 0.42, "longest_run": "Our DFT code, LDA single point (16 atoms, 294 k-points, spin-polarised, light settings): 23 s on 4 vCPUs (Intel Xeon)"}], "GGAs": [{"method": "AM05, among collinear orders", "program": "VASP 6.6.1", "values": {"magnetic order": "none"}}, {"method": "BLYP, among collinear orders", "program": "our DFT code", "values": {"magnetic order": "antiferromagnetic"}, "vCPU_hours": 0.97, "longest_run": "Our DFT code, BLYP single point (8 atoms, 432 k-points, spin-polarised, light settings): 60 s on 4 vCPUs (Intel Xeon)"}, {"method": "PBE, among collinear orders", "program": "our DFT code", "values": {"magnetic order": "antiferromagnetic"}, "vCPU_hours": 0.93, "longest_run": "Our DFT code, PBE single point (8 atoms, 432 k-points, spin-polarised, light settings): 46 s on 4 vCPUs (Intel Xeon)"}, {"method": "PBEsol, among collinear orders", "program": "our DFT code", "values": {"magnetic order": "none"}, "vCPU_hours": 1.1, "longest_run": "Our DFT code, PBEsol single point (16 atoms, 528 k-points, spin-polarised): 42 s on 16 vCPUs (Intel Xeon)"}, {"method": "revPBE, among collinear orders", "program": "our DFT code", "values": {"magnetic order": "antiferromagnetic"}, "vCPU_hours": 0.91, "longest_run": "Our DFT code, revPBE relaxation (8 atoms, 441 k-points, spin-polarised, 11 steps): 54 s on 4 vCPUs (Intel Xeon)"}, {"method": "RPBE, among collinear orders", "program": "our DFT code", "values": {"magnetic order": "antiferromagnetic"}, "vCPU_hours": 1.2, "longest_run": "Our DFT code, RPBE single point (8 atoms, 432 k-points, spin-polarised, light settings): 47 s on 16 vCPUs (AMD EPYC)"}], "GGAs with dispersion forces": [{"method": "BEEF-vdW, among collinear orders", "program": "VASP 6.6.1", "values": {"magnetic order": "antiferromagnetic"}}, {"method": "optB86b-vdW, among collinear orders", "program": "VASP 6.6.1", "qualified_as": {"magnetic order": "undecided"}, "values": {"magnetic order": "antiferromagnetic"}}, {"method": "optB88-vdW, among collinear orders", "program": "VASP 6.6.1", "values": {"magnetic order": "antiferromagnetic"}}, {"method": "PBE+D3, among collinear orders", "program": "our DFT code", "qualified_as": {"magnetic order": "undecided"}, "values": {"magnetic order": "antiferromagnetic"}, "vCPU_hours": 1.0, "longest_run": "Our DFT code, PBE+D3 single point with band energies (16 atoms, 504 k-points, bands at 242 k-points, spin-polarised): 69 s on 16 vCPUs (Intel Xeon)"}, {"method": "rev-vdW-DF2, among collinear orders", "program": "VASP 6.6.1", "qualified_as": {"magnetic order": "undecided"}, "values": {"magnetic order": "antiferromagnetic"}}, {"method": "revPBE+D3, among collinear orders", "program": "our DFT code", "qualified_as": {"magnetic order": "undecided"}, "values": {"magnetic order": "antiferromagnetic"}, "vCPU_hours": 1.1, "longest_run": "Our DFT code, revPBE+D3 single point with band energies (16 atoms, 528 k-points, bands at 242 k-points, spin-polarised): 69 s on 16 vCPUs (Intel Xeon)"}, {"method": "rVV10, among collinear orders", "program": "VASP 6.6.1", "values": {"magnetic order": "antiferromagnetic"}}, {"method": "vdW-DF-cx, among collinear orders", "program": "VASP 6.6.1", "qualified_as": {"magnetic order": "undecided"}, "values": {"magnetic order": "antiferromagnetic"}}, {"method": "vdW-DF2, among collinear orders", "program": "VASP 6.6.1", "values": {"magnetic order": "antiferromagnetic"}}, {"method": "vdW-DF3-opt2, among collinear orders", "program": "VASP 6.6.1", "qualified_as": {"magnetic order": "undecided"}, "values": {"magnetic order": "antiferromagnetic"}}], "meta-GGAs": [{"method": "LAK, among collinear orders", "program": "VASP 6.6.1", "values": {"magnetic order": "antiferromagnetic"}}, {"method": "MS2, among collinear orders", "program": "VASP 6.6.1", "notes": ["In our tests on magnetic metals, MS2's runs in VASP on one structure settled in states up to 0.17 eV per atom apart."], "values": {"magnetic order": "antiferromagnetic"}}, {"method": "OFR2, among collinear orders", "program": "VASP 6.6.1", "values": {"magnetic order": "antiferromagnetic"}}, {"method": "revTPSS, among collinear orders", "program": "VASP 6.6.1", "values": {"magnetic order": "antiferromagnetic"}}, {"method": "r²SCAN+D3, among collinear orders", "program": "our DFT code", "notes": ["In our tests, without D3, r²SCAN made most magnetic metals' net moments too large, a few by over half. A weak moment can be several times too large, and even a large one may not be real."], "values": {"magnetic order": "antiferromagnetic"}, "vCPU_hours": 1.8, "longest_run": "Our DFT code, r²SCAN+D3 single point (8 atoms, 441 k-points, spin-polarised, light settings): 3.7 min on 4 vCPUs (Intel Xeon)"}, {"method": "r²SCAN+D4, among collinear orders", "program": "our DFT code", "notes": ["In our tests, without D4, r²SCAN made most magnetic metals' net moments too large, a few by over half. A weak moment can be several times too large, and even a large one may not be real."], "values": {"magnetic order": "antiferromagnetic"}, "vCPU_hours": 1.2, "longest_run": "Our DFT code, r²SCAN+D4 single point (8 atoms, 441 k-points, spin-polarised, light settings): 3.5 min on 4 vCPUs (Intel Xeon)"}, {"method": "r²SCAN+rVV10, among collinear orders", "program": "our DFT code", "notes": ["In our tests, without rVV10, r²SCAN made most magnetic metals' net moments too large, a few by over half. A weak moment can be several times too large, and even a large one may not be real."], "values": {"magnetic order": "antiferromagnetic"}, "vCPU_hours": 1.5, "longest_run": "Our DFT code, r²SCAN+rVV10 single point (8 atoms, 441 k-points, spin-polarised, light settings): 4.3 min on 4 vCPUs (Intel Xeon)"}, {"method": "r²SCAN, among collinear orders", "program": "our DFT code", "notes": ["In our tests r²SCAN made most magnetic metals' net moments too large, a few by over half. A weak moment can be several times too large, and even a large one may not be real."], "values": {"magnetic order": "antiferromagnetic"}, "vCPU_hours": 0.98, "longest_run": "Our DFT code, r²SCAN single point (8 atoms, 432 k-points, spin-polarised, light settings): 2.5 min on 4 vCPUs (Intel Xeon 6975P-C)"}, {"method": "r²SCAN, among collinear orders", "program": "VASP 6.6.1", "notes": ["In our tests r²SCAN made most magnetic metals' net moments too large, a few by over half. A weak moment can be several times too large, and even a large one may not be real."], "values": {"magnetic order": "antiferromagnetic"}}, {"method": "SCAN, among collinear orders", "program": "VASP 6.6.1", "values": {"magnetic order": "antiferromagnetic"}}], "hybrid functionals": [{"method": "B3LYP, among a few collinear orders from r²SCAN's search", "program": "our DFT code", "qualified_as": {"magnetic order": "undecided"}, "notes": ["In a magnetic alloy or element, B3LYP has several states of the d orbitals, and one of lower symmetry may lie below this one. In our tests in HSE06 one did in four of eight such metals, by 0.04 to 0.21 eV per atom. Opposed spins can themselves lower the symmetry and reach such a state, so the difference between the two orders may be off by as much."], "values": {"magnetic order": "antiferromagnetic"}, "vCPU_hours": 22, "longest_run": "Our DFT code, B3LYP relaxation (16 atoms, 100 k-points, spin-polarised, 6 steps): 23 min on 16 vCPUs (AMD EPYC)"}, {"method": "HSE06+D3, among a few collinear orders from r²SCAN's search", "program": "our DFT code", "notes": ["In a magnetic alloy or element, HSE06+D3 has several states of the d orbitals, and one of lower symmetry may lie below this one. In our tests in HSE06 one did in four of eight such metals, by 0.04 to 0.21 eV per atom. Opposed spins can themselves lower the symmetry and reach such a state, so the difference between the two orders may be off by as much."], "values": {"magnetic order": "ferrimagnetic"}, "vCPU_hours": 16, "longest_run": "Our DFT code, HSE06+D3 relaxation (16 atoms, 100 k-points, spin-polarised, 6 steps): 17 min on 16 vCPUs (AMD EPYC)"}, {"method": "HSE06, among a few collinear orders from r²SCAN's search", "program": "our DFT code", "qualified_as": {"magnetic order": "undecided"}, "notes": ["In a magnetic alloy or element, HSE06 has several states of the d orbitals, and one of lower symmetry may lie below this one. In our tests in HSE06 one did in four of eight such metals, by 0.04 to 0.21 eV per atom. Opposed spins can themselves lower the symmetry and reach such a state, so the difference between the two orders may be off by as much."], "values": {"magnetic order": "ferrimagnetic"}, "vCPU_hours": 17, "longest_run": "Our DFT code, HSE06 relaxation (16 atoms, 100 k-points, spin-polarised, 6 steps): 25 min on 16 vCPUs (AMD EPYC)"}, {"method": "HSEsol, among a few collinear orders from r²SCAN's search", "program": "our DFT code", "notes": ["In a magnetic alloy or element, HSEsol has several states of the d orbitals, and one of lower symmetry may lie below this one. In our tests in HSE06 one did in four of eight such metals, by 0.04 to 0.21 eV per atom. Opposed spins can themselves lower the symmetry and reach such a state, so the difference between the two orders may be off by as much."], "values": {"magnetic order": "ferrimagnetic"}, "vCPU_hours": 15, "longest_run": "Our DFT code, HSEsol relaxation (16 atoms, 100 k-points, spin-polarised, 5 steps): 28 min on 16 vCPUs (AMD EPYC)"}, {"method": "PBE0, among a few collinear orders from r²SCAN's search", "program": "our DFT code", "qualified_as": {"magnetic order": "undecided"}, "notes": ["In a magnetic alloy or element, PBE0 has several states of the d orbitals, and one of lower symmetry may lie below this one. In our tests in HSE06 one did in four of eight such metals, by 0.04 to 0.21 eV per atom. Opposed spins can themselves lower the symmetry and reach such a state, so the difference between the two orders may be off by as much."], "values": {"magnetic order": "ferrimagnetic"}, "vCPU_hours": 19, "longest_run": "Our DFT code, PBE0 relaxation (16 atoms, 100 k-points, spin-polarised, 6 steps): 24 min on 16 vCPUs (AMD EPYC)"}, {"method": "r²SCAN0, among a few collinear orders from r²SCAN's search", "program": "our DFT code", "qualified_as": {"magnetic order": "undecided"}, "notes": ["In a magnetic alloy or element, r²SCAN0 has several states of the d orbitals, and one of lower symmetry may lie below this one. In our tests in HSE06 one did in four of eight such metals, by 0.04 to 0.21 eV per atom. Opposed spins can themselves lower the symmetry and reach such a state, so the difference between the two orders may be off by as much."], "values": {"magnetic order": "ferromagnetic"}, "vCPU_hours": 22, "longest_run": "Our DFT code, r²SCAN0 relaxation (16 atoms, 100 k-points, spin-polarised, 6 steps): 39 min on 16 vCPUs (AMD EPYC)"}, {"method": "r²SCANh, among a few collinear orders from r²SCAN's search", "program": "our DFT code", "notes": ["In a magnetic alloy or element, r²SCANh has several states of the d orbitals, and one of lower symmetry may lie below this one. In our tests in HSE06 one did in four of eight such metals, by 0.04 to 0.21 eV per atom. Opposed spins can themselves lower the symmetry and reach such a state, so the difference between the two orders may be off by as much."], "values": {"magnetic order": "ferrimagnetic"}, "vCPU_hours": 22, "longest_run": "Our DFT code, r²SCANh relaxation (16 atoms, 100 k-points, spin-polarised, 9 steps): 59 min on 16 vCPUs (Intel Xeon)"}]}, "without_a_value": [{"methods": ["PBE+U in our DFT code"], "why": "Our set-up doesn't run it: PBE+U's Hubbard U and elements' energies were fitted to oxides, and don't hold in an alloy."}]}